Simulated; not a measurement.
{"formula": "CeCu2Si2", "space_group": "I4/mmm", "property": "cell", "units": {"volume": "Å³ per atom", "a": "Å", "c": "Å"}, "notes": ["The measured volume is a single paper's, mostly at room temperature, and other papers' can differ from it by 1 or 2%.", "A calculated cell leaves out zero-point and thermal expansion, unless its method names them.", "The starting structure is a measured one from the Crystallography Open Database, with 5 atoms in the primitive cell.", "Each ground state has the lowest of a few collinear magnetic orders, which needn't be the real crystal's.", "A method without structure_from relaxed the crystal itself. Its time sums all of its runs on this crystal, with any search of magnetic orders. A method with structure_from starts from that ground state, whose runs its time leaves out, and so does one with relaxed_again_from, which then relaxes the crystal by its own method. Runs on elements and free atoms, which many crystals share, are mostly left out too. Machines differ, so like runs' times can differ severalfold. K-points are counted before symmetry."], "measured": [{"quantity": "volume", "value": 16.59, "conditions": "at 198 K", "source": "Cao et al., Crystal Growth & Design, 2011; COD 4500157"}, {"quantity": "a", "value": 4.092, "conditions": "at 198 K", "source": "Cao et al., Crystal Growth & Design, 2011; COD 4500157"}, {"quantity": "c", "value": 9.91, "conditions": "at 198 K", "source": "Cao et al., Crystal Growth & Design, 2011; COD 4500157"}], "calculated": {"the local density approximation": [{"method": "LDA", "program": "our DFT code", "values": {"volume": 15.39, "a": 4.005, "c": 9.596}, "minus_measured": {"volume": -1.2, "a": -0.087, "c": -0.314}, "volume_above_measured_percent": -7.3, "magnetic_order": "none", "vCPU_hours": 0.47, "longest_run": "Our DFT code, LDA single point (10 atoms, 256 k-points, spin-polarised, light settings): 2.6 min on 4 vCPUs (Intel Xeon)"}], "GGAs": [{"method": "AM05", "program": "VASP 6.6.1", "values": {"volume": 15.74, "a": 4.027, "c": 9.706}, "minus_measured": {"volume": -0.85, "a": -0.065, "c": -0.204}, "volume_above_measured_percent": -5.1, "magnetic_order": "none"}, {"method": "BLYP", "program": "our DFT code", "values": {"volume": 17.46, "a": 4.172, "c": 10.035}, "minus_measured": {"volume": 0.87, "a": 0.08, "c": 0.125}, "volume_above_measured_percent": 5.2, "magnetic_order": "antiferromagnetic", "vCPU_hours": 6.5, "longest_run": "Our DFT code, BLYP single point (10 atoms, 576 k-points, spin-polarised): 6.0 min on 16 vCPUs (AMD EPYC)"}, {"method": "PBE", "program": "our DFT code", "values": {"volume": 16.4, "a": 4.084, "c": 9.835}, "minus_measured": {"volume": -0.19, "a": -0.008, "c": -0.075}, "volume_above_measured_percent": -1.1, "magnetic_order": "antiferromagnetic, undecided", "vCPU_hours": 1.3, "longest_run": "Our DFT code, PBE single point (5 atoms, 1,125 k-points, spin-polarised): 88 s on 16 vCPUs (Intel Xeon)"}, {"method": "PBEsol", "program": "our DFT code", "values": {"volume": 15.77, "a": 4.032, "c": 9.701}, "minus_measured": {"volume": -0.82, "a": -0.06, "c": -0.209}, "volume_above_measured_percent": -5.0, "magnetic_order": "none", "vCPU_hours": 0.7, "longest_run": "Our DFT code, PBEsol single point (10 atoms, 256 k-points, spin-polarised, light settings): 2.8 min on 4 vCPUs (Intel Xeon)"}, {"method": "revPBE", "program": "our DFT code", "values": {"volume": 16.71, "a": 4.105, "c": 9.914}, "minus_measured": {"volume": 0.12, "a": 0.013, "c": 0.004}, "volume_above_measured_percent": 0.7, "magnetic_order": "antiferromagnetic, undecided", "vCPU_hours": 1.1, "longest_run": "Our DFT code, revPBE relaxation (5 atoms, 512 k-points, spin-polarised, 5 steps): 81 s on 4 vCPUs (Intel Xeon)"}, {"method": "RPBE", "program": "our DFT code", "values": {"volume": 16.83, "a": 4.117, "c": 9.93}, "minus_measured": {"volume": 0.24, "a": 0.025, "c": 0.02}, "volume_above_measured_percent": 1.4, "magnetic_order": "antiferromagnetic, undecided", "vCPU_hours": 1.3, "longest_run": "Our DFT code, RPBE single point (10 atoms, 576 k-points, spin-polarised): 82 s on 4 vCPUs (AMD EPYC)"}, {"method": "PBEsol, at 300 K with vibrations, on the crystal relaxed again in that", "program": "Our DFT code; the learned potential PET-OMat", "relaxed_again_from": "r²SCAN", "calculation": "quasi-harmonic phonons", "notes": ["Learned potentials only chose its wavevectors and screened its stability."], "values": {"volume": 15.96}, "details": {"volume": "and 15.77 without them"}, "minus_measured": {"volume": -0.63}, "vCPU_hours": 1.7, "longest_run": "Our DFT code, PBEsol relaxation (10 atoms, 240 k-points, spin-polarised, 6 steps): 1.7 min on 16 vCPUs (Intel Xeon)"}], "GGAs with dispersion forces": [{"method": "BEEF-vdW", "program": "VASP 6.6.1", "values": {"volume": 16.74, "a": 4.101, "c": 9.954}, "minus_measured": {"volume": 0.15, "a": 0.009, "c": 0.044}, "volume_above_measured_percent": 0.9, "magnetic_order": "antiferromagnetic"}, {"method": "optB86b-vdW", "program": "VASP 6.6.1", "values": {"volume": 16.21, "a": 4.073, "c": 9.772}, "minus_measured": {"volume": -0.38, "a": -0.019, "c": -0.138}, "volume_above_measured_percent": -2.3, "magnetic_order": "antiferromagnetic, undecided"}, {"method": "optB88-vdW", "program": "VASP 6.6.1", "values": {"volume": 16.56, "a": 4.104, "c": 9.831}, "minus_measured": {"volume": -0.03, "a": 0.012, "c": -0.079}, "volume_above_measured_percent": -0.2, "magnetic_order": "antiferromagnetic, undecided"}, {"method": "PBE+D3", "program": "our DFT code", "values": {"volume": 15.73, "a": 4.025, "c": 9.71}, "minus_measured": {"volume": -0.86, "a": -0.067, "c": -0.2}, "volume_above_measured_percent": -5.2, "magnetic_order": "none", "vCPU_hours": 0.65, "longest_run": "Our DFT code, PBE+D3 single point (10 atoms, 256 k-points, spin-polarised, light settings): 2.5 min on 4 vCPUs (Intel Xeon)"}, {"method": "rev-vdW-DF2", "program": "VASP 6.6.1", "values": {"volume": 16.24, "a": 4.076, "c": 9.777}, "minus_measured": {"volume": -0.35, "a": -0.016, "c": -0.133}, "volume_above_measured_percent": -2.1, "magnetic_order": "antiferromagnetic, undecided"}, {"method": "revPBE+D3", "program": "our DFT code", "values": {"volume": 15.41, "a": 3.991, "c": 9.679}, "minus_measured": {"volume": -1.18, "a": -0.101, "c": -0.231}, "volume_above_measured_percent": -7.1, "magnetic_order": "none", "vCPU_hours": 0.55, "longest_run": "Our DFT code, revPBE+D3 single point (10 atoms, 256 k-points, spin-polarised, light settings): 3.2 min on 4 vCPUs (Intel Xeon)"}, {"method": "rVV10", "program": "VASP 6.6.1", "values": {"volume": 16.69, "a": 4.115, "c": 9.857}, "minus_measured": {"volume": 0.1, "a": 0.023, "c": -0.053}, "volume_above_measured_percent": 0.6, "magnetic_order": "none, undecided"}, {"method": "vdW-DF-cx", "program": "VASP 6.6.1", "values": {"volume": 15.99, "a": 4.054, "c": 9.732}, "minus_measured": {"volume": -0.6, "a": -0.038, "c": -0.178}, "volume_above_measured_percent": -3.6, "magnetic_order": "none, undecided"}, {"method": "vdW-DF2", "program": "VASP 6.6.1", "values": {"volume": 18.1, "a": 4.219, "c": 10.165}, "minus_measured": {"volume": 1.51, "a": 0.127, "c": 0.255}, "volume_above_measured_percent": 9.1, "magnetic_order": "antiferromagnetic, undecided"}, {"method": "vdW-DF3-opt2", "program": "VASP 6.6.1", "values": {"volume": 16.18, "a": 4.072, "c": 9.762}, "minus_measured": {"volume": -0.41, "a": -0.02, "c": -0.148}, "volume_above_measured_percent": -2.5, "magnetic_order": "antiferromagnetic, undecided"}], "meta-GGAs": [{"method": "r²SCAN", "program": "our DFT code", "values": {"volume": 16.4, "a": 4.065, "c": 9.925}, "minus_measured": {"volume": -0.19, "a": -0.027, "c": 0.015}, "volume_above_measured_percent": -1.2, "magnetic_order": "antiferromagnetic", "vCPU_hours": 8.2, "longest_run": "Our DFT code, r²SCAN single point (10 atoms, 576 k-points, spin-polarised): 12 min on 16 vCPUs (Intel Xeon)"}, {"method": "r²SCAN", "program": "VASP 6.6.1", "values": {"volume": 16.4, "a": 4.066, "c": 9.924}, "minus_measured": {"volume": -0.19, "a": -0.026, "c": 0.014}, "volume_above_measured_percent": -1.1, "magnetic_order": "antiferromagnetic, undecided"}, {"method": "r²SCAN+D3", "program": "our DFT code", "values": {"volume": 16.07, "a": 4.036, "c": 9.864}, "minus_measured": {"volume": -0.52, "a": -0.056, "c": -0.046}, "volume_above_measured_percent": -3.2, "magnetic_order": "antiferromagnetic", "vCPU_hours": 5.4, "longest_run": "Our DFT code, r²SCAN+D3 relaxation (10 atoms, 240 k-points, spin-polarised, 4 steps): 5.8 min on 16 vCPUs (Intel Xeon)"}, {"method": "r²SCAN+D4", "program": "our DFT code", "values": {"volume": 16.2, "a": 4.048, "c": 9.89}, "minus_measured": {"volume": -0.39, "a": -0.044, "c": -0.02}, "volume_above_measured_percent": -2.4, "magnetic_order": "antiferromagnetic", "vCPU_hours": 6.5, "longest_run": "Our DFT code, r²SCAN+D4 single point (10 atoms, 576 k-points, spin-polarised): 8.0 min on 16 vCPUs (AMD EPYC)"}, {"method": "r²SCAN+rVV10", "program": "our DFT code", "values": {"volume": 16.22, "a": 4.05, "c": 9.893}, "minus_measured": {"volume": -0.37, "a": -0.042, "c": -0.017}, "volume_above_measured_percent": -2.2, "magnetic_order": "antiferromagnetic", "vCPU_hours": 4.5, "longest_run": "Our DFT code, r²SCAN+rVV10 single point (10 atoms, 576 k-points, spin-polarised): 3.4 min on 16 vCPUs (AMD EPYC)"}, {"method": "r²SCAN, at 300 K with vibrations", "program": "Our DFT code; the learned potential PET-OMat", "structure_from": "r²SCAN", "calculation": "quasi-harmonic phonons", "magnetic_order_of_its_ground_state": "antiferromagnetic", "notes": ["Learned potentials only chose its wavevectors and screened its stability."], "values": {"volume": 16.61}, "details": {"volume": "and 16.40 without them"}, "minus_measured": {"volume": 0.02}, "vCPU_hours": 91, "longest_run": "Our DFT code, r²SCAN single point (20 atoms, 96 k-points, spin-polarised): 25 min on 16 vCPUs (AMD EPYC)"}], "hybrid functionals": [{"method": "HSE06", "program": "our DFT code", "values": {"volume": 16.75, "a": 4.104, "c": 9.943}, "minus_measured": {"volume": 0.16, "a": 0.012, "c": 0.033}, "volume_above_measured_percent": 0.9, "magnetic_order": "antiferromagnetic, undecided", "vCPU_hours": 20, "longest_run": "Our DFT code, HSE06 relaxation (10 atoms, 108 k-points, spin-polarised, 5 steps): 20 min on 16 vCPUs (AMD EPYC)"}, {"method": "HSE06+D3", "program": "our DFT code", "values": {"volume": 15.84, "a": 4.024, "c": 9.782}, "minus_measured": {"volume": -0.75, "a": -0.068, "c": -0.128}, "volume_above_measured_percent": -4.5, "magnetic_order": "antiferromagnetic, undecided", "vCPU_hours": 24, "longest_run": "Our DFT code, HSE06+D3 relaxation (10 atoms, 108 k-points, spin-polarised, 5 steps): 42 min on 16 vCPUs (AMD EPYC)"}, {"method": "r²SCAN0", "program": "our DFT code", "values": {"volume": 16.63, "a": 4.101, "c": 9.891}, "minus_measured": {"volume": 0.04, "a": 0.009, "c": -0.019}, "volume_above_measured_percent": 0.2, "magnetic_order": "antiferromagnetic, undecided", "vCPU_hours": 26, "longest_run": "Our DFT code, r²SCAN0 relaxation (10 atoms, 108 k-points, spin-polarised, 5 steps): 27 min on 16 vCPUs (AMD EPYC)"}, {"method": "r²SCANh", "program": "our DFT code", "values": {"volume": 16.56, "a": 4.093, "c": 9.886}, "minus_measured": {"volume": -0.03, "a": 0.001, "c": -0.024}, "volume_above_measured_percent": -0.2, "magnetic_order": "antiferromagnetic, undecided", "vCPU_hours": 19, "longest_run": "Our DFT code, r²SCANh relaxation (10 atoms, 108 k-points, spin-polarised, 4 steps): 17 min on 16 vCPUs (AMD EPYC)"}]}, "without_a_value": [{"methods": ["LAK in VASP", "SCAN in VASP", "MS2 in VASP"], "why": "It gave no result. The electrons settled in another state when the bands were calculated."}, {"methods": ["AFQMC on the volume, on r²SCAN in our DFT code"], "why": "Our set-up doesn't run it: As it's set up here, AFQMC walks closed shells at one k-point, so it takes only an insulator without moments, and this crystal isn't one."}]}